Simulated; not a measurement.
{"formula": "Mg3(PO4)2", "space_group": "P2_1/c", "property": "formation and cohesive energy", "units": {"formation energy": "eV per atom"}, "notes": ["A measured enthalpy of formation is usually for about 298 K, and from the elements in their standard states. It includes zero-point motion and the heat that the compound and its elements take up from 0 K, which a calculated formation energy leaves out.", "The measured volume is a single paper's, mostly at room temperature, and other papers' can differ from it by 1 or 2%.", "The starting structure is a measured one from the Crystallography Open Database, with 26 atoms in the primitive cell.", "A method without structure_from relaxed the crystal itself. Its time sums all of its runs on this crystal, with any search of magnetic orders. A method with structure_from starts from that ground state, whose runs its time leaves out, and so does one with relaxed_again_from, which then relaxes the crystal by its own method. Runs on elements and free atoms, which many crystals share, are mostly left out too. Machines differ, so like runs' times can differ severalfold. K-points are counted before symmetry."], "measured": [{"quantity": "enthalpy of formation", "value": -3.014, "conditions": "at 298 K, taken here to be of the form with space group P2_1/c", "source": "quoted by La Iglesia, Estudios Geológicos, 2009", "remark": "Measured enthalpies take phosphorus as white or red, and white lies well above the black form that is calculated."}], "calculated": {"learned potentials": [{"method": "MACE-MPA-0 (a learned potential that was trained on PBE), at its own relaxed structure and not DFT's", "program": "UPET 0.3.1; MACE 0.3.16; ASE 3.30", "values": {"formation energy": -2.586}, "minus_measured": {"formation energy": 0.428}, "vCPU_hours": 0.72, "longest_run": "The learned potentials MACE-MPA-0, PET-MAD, PET-OMat and PET-OMATPES, relaxation in each (52 atoms): 1.8 min on 4 vCPUs (AMD EPYC)", "time_is_shared_with": ["PET-MAD", "PET-OMATPES", "PET-OMat"]}, {"method": "PET-MAD (a learned potential that was trained on r²SCAN), at its own relaxed structure and not DFT's", "program": "UPET 0.3.1; MACE 0.3.16; ASE 3.30", "values": {"formation energy": -2.86}, "minus_measured": {"formation energy": 0.154}, "vCPU_hours": 0.72, "longest_run": "The learned potentials MACE-MPA-0, PET-MAD, PET-OMat and PET-OMATPES, relaxation in each (52 atoms): 1.8 min on 4 vCPUs (AMD EPYC)", "time_is_shared_with": ["PET-OMATPES", "PET-OMat", "MACE-MPA-0"]}, {"method": "PET-OMat (a learned potential that was trained on PBE), at its own relaxed structure and not DFT's", "program": "UPET 0.3.1; MACE 0.3.16; ASE 3.30", "values": {"formation energy": -2.633}, "minus_measured": {"formation energy": 0.381}, "vCPU_hours": 0.72, "longest_run": "The learned potentials MACE-MPA-0, PET-MAD, PET-OMat and PET-OMATPES, relaxation in each (52 atoms): 1.8 min on 4 vCPUs (AMD EPYC)", "time_is_shared_with": ["PET-MAD", "PET-OMATPES", "MACE-MPA-0"]}, {"method": "PET-OMATPES (a learned potential that was trained on r²SCAN), at its own relaxed structure and not DFT's", "program": "UPET 0.3.1; MACE 0.3.16; ASE 3.30", "values": {"formation energy": -2.853}, "minus_measured": {"formation energy": 0.161}, "vCPU_hours": 0.72, "longest_run": "The learned potentials MACE-MPA-0, PET-MAD, PET-OMat and PET-OMATPES, relaxation in each (52 atoms): 1.8 min on 4 vCPUs (AMD EPYC)", "time_is_shared_with": ["PET-MAD", "PET-OMat", "MACE-MPA-0"]}], "the local density approximation": [{"method": "LDA", "program": "our DFT code", "notes": ["Its PAW files were made for PBE, and in tests two programs' LDA formation energies typically differed by 0.01 eV per atom, and by 0.02 in oxides."], "values": {"formation energy": -2.95}, "minus_measured": {"formation energy": 0.064}, "volume_above_measured_percent": -3.6, "vCPU_hours": 0.22, "longest_run": "Our DFT code, LDA relaxation (26 atoms, 36 k-points, 6 steps): 23 s on 16 vCPUs (AMD EPYC)"}], "GGAs": [{"method": "BLYP", "program": "our DFT code", "values": {"formation energy": -2.722}, "minus_measured": {"formation energy": 0.292}, "volume_above_measured_percent": 5.7, "vCPU_hours": 0.12, "longest_run": "Our DFT code, BLYP single point (26 atoms, 36 k-points, spin-polarised): 22 s on 4 vCPUs (AMD EPYC)"}, {"method": "PBE", "program": "VASP 6.6.1", "values": {"formation energy": -2.621}, "minus_measured": {"formation energy": 0.393}, "volume_above_measured_percent": 3.7}, {"method": "PBE", "program": "our DFT code", "values": {"formation energy": -2.618}, "minus_measured": {"formation energy": 0.396}, "volume_above_measured_percent": 3.8, "vCPU_hours": 0.14, "longest_run": "Our DFT code, PBE single point (26 atoms, 36 k-points, spin-polarised): 21 s on 4 vCPUs (AMD EPYC)"}, {"method": "PBEsol", "program": "our DFT code", "values": {"formation energy": -2.689}, "minus_measured": {"formation energy": 0.325}, "volume_above_measured_percent": 0.6, "vCPU_hours": 0.13, "longest_run": "Our DFT code, PBEsol single point (26 atoms, 36 k-points, spin-polarised): 20 s on 4 vCPUs (AMD EPYC)"}, {"method": "PBEsol", "program": "VASP 6.6.1", "values": {"formation energy": -2.694}, "minus_measured": {"formation energy": 0.32}, "volume_above_measured_percent": 0.7}, {"method": "revPBE", "program": "our DFT code", "values": {"formation energy": -2.481}, "minus_measured": {"formation energy": 0.533}, "volume_above_measured_percent": 7.1, "vCPU_hours": 0.13, "longest_run": "Our DFT code, revPBE single point (26 atoms, 36 k-points, spin-polarised): 21 s on 4 vCPUs (AMD EPYC)"}, {"method": "RPBE", "program": "our DFT code", "values": {"formation energy": -2.472}, "minus_measured": {"formation energy": 0.542}, "volume_above_measured_percent": 7.9, "vCPU_hours": 0.13, "longest_run": "Our DFT code, RPBE single point (26 atoms, 36 k-points, spin-polarised): 21 s on 4 vCPUs (AMD EPYC)"}], "GGAs with dispersion forces": [{"method": "BEEF-vdW", "program": "VASP 6.6.1", "values": {"formation energy": -2.653}, "minus_measured": {"formation energy": 0.361}, "volume_above_measured_percent": 4.3}, {"method": "optB86b-vdW", "program": "VASP 6.6.1", "values": {"formation energy": -2.754}, "minus_measured": {"formation energy": 0.26}, "volume_above_measured_percent": 0.6}, {"method": "optB88-vdW", "program": "VASP 6.6.1", "values": {"formation energy": -2.825}, "minus_measured": {"formation energy": 0.189}, "volume_above_measured_percent": 0.8}, {"method": "PBE+D3", "program": "our DFT code", "values": {"formation energy": -2.66}, "minus_measured": {"formation energy": 0.354}, "volume_above_measured_percent": 0.3, "vCPU_hours": 0.16, "longest_run": "Our DFT code, PBE+D3 single point (26 atoms, 36 k-points, spin-polarised): 21 s on 4 vCPUs (AMD EPYC)"}, {"method": "rev-vdW-DF2", "program": "VASP 6.6.1", "values": {"formation energy": -2.746}, "minus_measured": {"formation energy": 0.268}, "volume_above_measured_percent": 1.1}, {"method": "revPBE+D3", "program": "our DFT code", "values": {"formation energy": -2.561}, "minus_measured": {"formation energy": 0.453}, "volume_above_measured_percent": -0.2, "vCPU_hours": 0.13, "longest_run": "Our DFT code, revPBE+D3 single point (26 atoms, 36 k-points, spin-polarised): 22 s on 4 vCPUs (AMD EPYC)"}, {"method": "rVV10", "program": "VASP 6.6.1", "values": {"formation energy": -2.738}, "minus_measured": {"formation energy": 0.276}, "volume_above_measured_percent": 1.8}, {"method": "vdW-DF-cx", "program": "VASP 6.6.1", "values": {"formation energy": -2.705}, "minus_measured": {"formation energy": 0.309}, "volume_above_measured_percent": 1.0}, {"method": "vdW-DF2", "program": "VASP 6.6.1", "values": {"formation energy": -2.822}, "minus_measured": {"formation energy": 0.192}, "volume_above_measured_percent": 4.7}, {"method": "vdW-DF3-opt2", "program": "VASP 6.6.1", "values": {"formation energy": -2.775}, "minus_measured": {"formation energy": 0.239}, "volume_above_measured_percent": 0.4}, {"method": "BEEF-vdW, with its ensemble's spread", "program": "VASP 6.6.1", "relaxed_again_from": "r²SCAN", "uncertainty_of_the_calculation": {"formation energy": 0.23}, "values": {"formation energy": -2.653}, "minus_measured": {"formation energy": 0.361}}], "meta-GGAs": [{"method": "LAK", "program": "VASP 6.6.1", "values": {"formation energy": -2.88}, "minus_measured": {"formation energy": 0.134}, "volume_above_measured_percent": -1.0}, {"method": "MS2", "program": "VASP 6.6.1", "values": {"formation energy": -2.713}, "minus_measured": {"formation energy": 0.301}, "volume_above_measured_percent": -0.7}, {"method": "revTPSS", "program": "VASP 6.6.1", "notes": ["In our tests this functional took one or more elements, which it isn't run on, to energies that seem too low by over 0.1 eV per atom. A compound could do the same."], "values": {"formation energy": -2.655}, "minus_measured": {"formation energy": 0.359}, "volume_above_measured_percent": 1.5}, {"method": "r²SCAN", "program": "our DFT code", "values": {"formation energy": -2.855}, "minus_measured": {"formation energy": 0.159}, "volume_above_measured_percent": -0.5, "vCPU_hours": 0.22, "longest_run": "Our DFT code, r²SCAN single point with band energies (26 atoms, 36 k-points, bands at 95 k-points): 14 s on 16 vCPUs (AMD EPYC)"}, {"method": "r²SCAN", "program": "VASP 6.6.1", "values": {"formation energy": -2.867}, "minus_measured": {"formation energy": 0.147}, "volume_above_measured_percent": -1.0}, {"method": "r²SCAN", "program": "ABINIT 10.8.3", "notes": ["With this program's PAW files, the formation energies of some oxides, nitrides and fluorides lay 0.04 to 0.07 eV per atom from another program's in tests."], "values": {"formation energy": -2.827}, "minus_measured": {"formation energy": 0.187}, "volume_above_measured_percent": 0.0}, {"method": "r²SCAN+D3", "program": "our DFT code", "values": {"formation energy": -2.882}, "minus_measured": {"formation energy": 0.132}, "volume_above_measured_percent": -1.9, "vCPU_hours": 0.25, "longest_run": "Our DFT code, r²SCAN+D3 single point (26 atoms, 36 k-points, spin-polarised): 23 s on 16 vCPUs (AMD EPYC)"}, {"method": "r²SCAN+D4", "program": "our DFT code", "values": {"formation energy": -2.898}, "minus_measured": {"formation energy": 0.116}, "volume_above_measured_percent": -1.7, "vCPU_hours": 0.22, "longest_run": "Our DFT code, r²SCAN+D4 single point (26 atoms, 36 k-points, spin-polarised): 19 s on 16 vCPUs (Intel Xeon)"}, {"method": "r²SCAN+rVV10", "program": "our DFT code", "values": {"formation energy": -2.889}, "minus_measured": {"formation energy": 0.125}, "volume_above_measured_percent": -1.7, "vCPU_hours": 0.44, "longest_run": "Our DFT code, r²SCAN+rVV10 single point with band energies (26 atoms, 36 k-points, bands at 112 k-points): 53 s on 16 vCPUs (AMD EPYC)"}, {"method": "SCAN", "program": "VASP 6.6.1", "values": {"formation energy": -2.901}, "minus_measured": {"formation energy": 0.113}, "volume_above_measured_percent": -1.7}], "hybrid functionals": [{"method": "B3LYP", "program": "our DFT code", "values": {"formation energy": -2.88}, "minus_measured": {"formation energy": 0.134}, "volume_above_measured_percent": 2.1, "vCPU_hours": 0.61, "longest_run": "Our DFT code, B3LYP relaxation (26 atoms, 12 k-points, 6 steps): 57 s on 16 vCPUs (AMD EPYC)"}, {"method": "HSE06", "program": "our DFT code", "values": {"formation energy": -2.754}, "minus_measured": {"formation energy": 0.26}, "volume_above_measured_percent": 0.5, "vCPU_hours": 0.76, "longest_run": "Our DFT code, HSE06 relaxation (26 atoms, 12 k-points, 5 steps): 84 s on 16 vCPUs (AMD EPYC)"}, {"method": "HSE06", "program": "VASP 6.6.1", "values": {"formation energy": -2.757}, "minus_measured": {"formation energy": 0.257}, "volume_above_measured_percent": 0.3}, {"method": "HSE06+D3", "program": "our DFT code", "values": {"formation energy": -2.793}, "minus_measured": {"formation energy": 0.221}, "volume_above_measured_percent": -3.0, "vCPU_hours": 0.46, "longest_run": "Our DFT code, r²SCAN+rVV10 single point (26 atoms, 36 k-points, spin-polarised): 24 s on 16 vCPUs (AMD EPYC)"}, {"method": "HSEsol", "program": "our DFT code", "values": {"formation energy": -2.825}, "minus_measured": {"formation energy": 0.189}, "volume_above_measured_percent": -1.7, "vCPU_hours": 2.1, "longest_run": "Our DFT code, HSEsol relaxation (26 atoms, 12 k-points, 5 steps): 6.4 min on 16 vCPUs (AMD EPYC)"}, {"method": "PBE0", "program": "our DFT code", "values": {"formation energy": -2.762}, "minus_measured": {"formation energy": 0.252}, "volume_above_measured_percent": 0.4, "vCPU_hours": 0.49, "longest_run": "Our DFT code, PBE0 relaxation (26 atoms, 12 k-points, 5 steps): 41 s on 16 vCPUs (Intel Xeon)"}, {"method": "r²SCAN0", "program": "our DFT code", "values": {"formation energy": -2.921}, "minus_measured": {"formation energy": 0.093}, "volume_above_measured_percent": -2.1, "vCPU_hours": 0.94, "longest_run": "Our DFT code, r²SCAN0 relaxation (26 atoms, 12 k-points, 5 steps): 83 s on 16 vCPUs (AMD EPYC)"}, {"method": "r²SCANh", "program": "our DFT code", "values": {"formation energy": -2.883}, "minus_measured": {"formation energy": 0.131}, "volume_above_measured_percent": -1.1, "vCPU_hours": 0.67, "longest_run": "Our DFT code, r²SCANh relaxation (26 atoms, 12 k-points, 5 steps): 72 s on 16 vCPUs (Intel Xeon)"}], "the RPA": [{"method": "RPA", "program": "VASP 6.6.1", "structure_from": "r²SCAN", "uncertainty_of_the_calculation": {"formation energy": 0.03}, "notes": ["The RPA's orbitals, r²SCAN's and not PBEsol's, were chosen here partly because they matched measured energies and volumes slightly better, in tests that may have included this crystal."], "values": {"formation energy": -2.88}, "minus_measured": {"formation energy": 0.13}}]}, "without_a_value": [{"methods": ["AM05 in VASP"], "why": "It ran, and gave no value of this that we count. Its report says: Elemental O couldn't be calculated in AM05, so there is no formation energy."}, {"methods": ["r²SCAN-L in VASP"], "why": "Our set-up doesn't run it."}, {"methods": ["OFR2 in VASP"], "why": "Our set-up doesn't run it."}], "notes_on_the_results": {"notes_on_several_methods": [{"methods": ["LDA", "BLYP", "PBE", "PBEsol", "revPBE", "RPBE", "BEEF-vdW", "optB86b-vdW", "optB88-vdW", "PBE+D3", "rev-vdW-DF2", "revPBE+D3", "rVV10", "vdW-DF-cx", "vdW-DF2", "vdW-DF3-opt2", "LAK", "MS2", "revTPSS", "r²SCAN", "r²SCAN+D3", "r²SCAN+D4", "r²SCAN+rVV10", "SCAN", "B3LYP", "HSE06", "HSE06+D3", "HSEsol", "PBE0", "r²SCAN0", "r²SCANh"], "note": "Its formation energy is from hcp Mg (space group P6_3/mmc), black P (space group Cmce; measured enthalpies usually start from red P or else from white P, which lies higher) and O₂ molecules."}]}}